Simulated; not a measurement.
{"formula": "NaAlGe", "space_group": "P4/nmm", "property": "cell", "units": {"volume": "Å³ per atom", "a": "Å", "c": "Å"}, "notes": ["The measured volume is a single paper's, mostly at room temperature, and other papers' can differ from it by 1 or 2%.", "A calculated cell leaves out zero-point and thermal expansion, unless its method names them.", "The starting structure is a measured one from the Crystallography Open Database, with 6 atoms in the primitive cell.", "A method without structure_from relaxed the crystal itself. Its time sums all of its runs on this crystal, with any search of magnetic orders. A method with structure_from starts from that ground state, whose runs its time leaves out, and so does one with relaxed_again_from, which then relaxes the crystal by its own method. Runs on elements and free atoms, which many crystals share, are mostly left out too. Machines differ, so like runs' times can differ severalfold. K-points are counted before symmetry."], "measured": [{"quantity": "volume", "value": 21.46, "conditions": "at an unlisted temperature", "source": "Zeitschrift für Naturforschung B 34, 352, 1979; COD 7221266"}, {"quantity": "a", "value": 4.164, "conditions": "at an unlisted temperature", "source": "Zeitschrift für Naturforschung B 34, 352, 1979; COD 7221266"}, {"quantity": "c", "value": 7.427, "conditions": "at an unlisted temperature", "source": "Zeitschrift für Naturforschung B 34, 352, 1979; COD 7221266"}], "calculated": {"the local density approximation": [{"method": "LDA", "program": "our DFT code", "values": {"volume": 20.2, "a": 4.098, "c": 7.217}, "minus_measured": {"volume": -1.26, "a": -0.066, "c": -0.21}, "volume_above_measured_percent": -5.9, "vCPU_hours": 0.098, "longest_run": "Our DFT code, LDA single point with band energies (6 atoms, 384 k-points, bands at 186 k-points): 13 s on 4 vCPUs (AMD EPYC)"}], "GGAs": [{"method": "AM05", "program": "VASP 6.6.1", "values": {"volume": 21.13, "a": 4.138, "c": 7.404}, "minus_measured": {"volume": -0.33, "a": -0.026, "c": -0.023}, "volume_above_measured_percent": -1.5}, {"method": "BLYP", "program": "our DFT code", "values": {"volume": 22.7, "a": 4.264, "c": 7.489}, "minus_measured": {"volume": 1.24, "a": 0.1, "c": 0.062}, "volume_above_measured_percent": 5.8, "vCPU_hours": 0.18, "longest_run": "Our DFT code, BLYP single point with band energies (6 atoms, 384 k-points, bands at 498 k-points): 19 s on 16 vCPUs (Intel Xeon)"}, {"method": "PBE", "program": "our DFT code", "values": {"volume": 21.71, "a": 4.185, "c": 7.436}, "minus_measured": {"volume": 0.25, "a": 0.021, "c": 0.009}, "volume_above_measured_percent": 1.1, "vCPU_hours": 0.11, "longest_run": "Our DFT code, PBE single point with band energies (6 atoms, 384 k-points, bands at 165 k-points): 13 s on 4 vCPUs (AMD EPYC)"}, {"method": "PBEsol", "program": "our DFT code", "values": {"volume": 21.03, "a": 4.141, "c": 7.359}, "minus_measured": {"volume": -0.43, "a": -0.023, "c": -0.068}, "volume_above_measured_percent": -2.0, "vCPU_hours": 0.12, "longest_run": "Our DFT code, PBEsol relaxation (6 atoms, 294 k-points, 6 steps): 13 s on 4 vCPUs (AMD EPYC)"}, {"method": "revPBE", "program": "our DFT code", "values": {"volume": 22.36, "a": 4.22, "c": 7.535}, "minus_measured": {"volume": 0.9, "a": 0.056, "c": 0.108}, "volume_above_measured_percent": 4.2, "vCPU_hours": 0.12, "longest_run": "Our DFT code, revPBE relaxation (6 atoms, 294 k-points, 6 steps): 13 s on 4 vCPUs (AMD EPYC)"}, {"method": "RPBE", "program": "our DFT code", "values": {"volume": 22.48, "a": 4.227, "c": 7.548}, "minus_measured": {"volume": 1.02, "a": 0.063, "c": 0.121}, "volume_above_measured_percent": 4.7, "vCPU_hours": 0.13, "longest_run": "Our DFT code, RPBE relaxation (6 atoms, 294 k-points, 6 steps): 13 s on 4 vCPUs (AMD EPYC)"}], "GGAs with dispersion forces": [{"method": "BEEF-vdW", "program": "VASP 6.6.1", "values": {"volume": 21.64, "a": 4.176, "c": 7.446}, "minus_measured": {"volume": 0.18, "a": 0.012, "c": 0.019}, "volume_above_measured_percent": 0.8}, {"method": "optB86b-vdW", "program": "VASP 6.6.1", "values": {"volume": 21.22, "a": 4.161, "c": 7.354}, "minus_measured": {"volume": -0.24, "a": -0.003, "c": -0.073}, "volume_above_measured_percent": -1.1}, {"method": "optB88-vdW", "program": "VASP 6.6.1", "values": {"volume": 21.43, "a": 4.181, "c": 7.356}, "minus_measured": {"volume": -0.03, "a": 0.017, "c": -0.071}, "volume_above_measured_percent": -0.2}, {"method": "PBE+D3", "program": "our DFT code", "values": {"volume": 20.56, "a": 4.118, "c": 7.275}, "minus_measured": {"volume": -0.9, "a": -0.046, "c": -0.152}, "volume_above_measured_percent": -4.2, "vCPU_hours": 0.089, "longest_run": "Our DFT code, PBE+D3 single point with band energies (6 atoms, 384 k-points, bands at 186 k-points): 10 s on 4 vCPUs (AMD EPYC)"}, {"method": "rev-vdW-DF2", "program": "VASP 6.6.1", "values": {"volume": 21.31, "a": 4.166, "c": 7.364}, "minus_measured": {"volume": -0.15, "a": 0.002, "c": -0.063}, "volume_above_measured_percent": -0.7}, {"method": "revPBE+D3", "program": "our DFT code", "values": {"volume": 20.18, "a": 4.094, "c": 7.226}, "minus_measured": {"volume": -1.28, "a": -0.07, "c": -0.201}, "volume_above_measured_percent": -6.0, "vCPU_hours": 0.11, "longest_run": "Our DFT code, revPBE+D3 single point with band energies (6 atoms, 384 k-points, bands at 186 k-points): 15 s on 4 vCPUs (AMD EPYC)"}, {"method": "rVV10", "program": "VASP 6.6.1", "values": {"volume": 21.79, "a": 4.2, "c": 7.409}, "minus_measured": {"volume": 0.33, "a": 0.036, "c": -0.018}, "volume_above_measured_percent": 1.5}, {"method": "vdW-DF-cx", "program": "VASP 6.6.1", "values": {"volume": 21.31, "a": 4.158, "c": 7.393}, "minus_measured": {"volume": -0.15, "a": -0.006, "c": -0.034}, "volume_above_measured_percent": -0.7}, {"method": "vdW-DF2", "program": "VASP 6.6.1", "values": {"volume": 22.79, "a": 4.27, "c": 7.498}, "minus_measured": {"volume": 1.33, "a": 0.106, "c": 0.071}, "volume_above_measured_percent": 6.2}, {"method": "vdW-DF3-opt2", "program": "VASP 6.6.1", "values": {"volume": 21.16, "a": 4.158, "c": 7.343}, "minus_measured": {"volume": -0.3, "a": -0.006, "c": -0.084}, "volume_above_measured_percent": -1.4}], "meta-GGAs": [{"method": "LAK", "program": "VASP 6.6.1", "values": {"volume": 21.16, "a": 4.155, "c": 7.353}, "minus_measured": {"volume": -0.3, "a": -0.009, "c": -0.074}, "volume_above_measured_percent": -1.4}, {"method": "MS2", "program": "VASP 6.6.1", "values": {"volume": 20.97, "a": 4.137, "c": 7.353}, "minus_measured": {"volume": -0.49, "a": -0.027, "c": -0.074}, "volume_above_measured_percent": -2.3}, {"method": "OFR2", "program": "VASP 6.6.1", "values": {"volume": 20.85, "a": 4.131, "c": 7.328}, "minus_measured": {"volume": -0.61, "a": -0.033, "c": -0.099}, "volume_above_measured_percent": -2.9}, {"method": "revTPSS", "program": "VASP 6.6.1", "values": {"volume": 21.09, "a": 4.133, "c": 7.407}, "minus_measured": {"volume": -0.37, "a": -0.031, "c": -0.02}, "volume_above_measured_percent": -1.8}, {"method": "r²SCAN", "program": "our DFT code", "values": {"volume": 21.06, "a": 4.144, "c": 7.357}, "minus_measured": {"volume": -0.4, "a": -0.02, "c": -0.07}, "volume_above_measured_percent": -1.9, "vCPU_hours": 0.13, "longest_run": "Our DFT code, r²SCAN relaxation (6 atoms, 294 k-points, 6 steps): 14 s on 4 vCPUs (Intel Xeon)"}, {"method": "r²SCAN", "program": "VASP 6.6.1", "values": {"volume": 20.99, "a": 4.143, "c": 7.335}, "minus_measured": {"volume": -0.47, "a": -0.021, "c": -0.092}, "volume_above_measured_percent": -2.2}, {"method": "r²SCAN+D3", "program": "our DFT code", "values": {"volume": 20.57, "a": 4.119, "c": 7.276}, "minus_measured": {"volume": -0.89, "a": -0.045, "c": -0.151}, "volume_above_measured_percent": -4.1, "vCPU_hours": 0.17, "longest_run": "Our DFT code, r²SCAN+D3 relaxation (6 atoms, 294 k-points, 6 steps): 16 s on 4 vCPUs (AMD EPYC)"}, {"method": "r²SCAN+D4", "program": "our DFT code", "values": {"volume": 20.85, "a": 4.133, "c": 7.322}, "minus_measured": {"volume": -0.61, "a": -0.031, "c": -0.105}, "volume_above_measured_percent": -2.9, "vCPU_hours": 0.17, "longest_run": "Our DFT code, r²SCAN+D4 relaxation (6 atoms, 294 k-points, 6 steps): 14 s on 4 vCPUs (AMD EPYC)"}, {"method": "r²SCAN+rVV10", "program": "our DFT code", "values": {"volume": 20.85, "a": 4.134, "c": 7.32}, "minus_measured": {"volume": -0.61, "a": -0.03, "c": -0.107}, "volume_above_measured_percent": -2.9, "vCPU_hours": 0.12, "longest_run": "Our DFT code, r²SCAN+rVV10 relaxation (6 atoms, 294 k-points, 6 steps): 11 s on 4 vCPUs (AMD EPYC)"}, {"method": "SCAN", "program": "VASP 6.6.1", "values": {"volume": 20.88, "a": 4.14, "c": 7.308}, "minus_measured": {"volume": -0.58, "a": -0.024, "c": -0.119}, "volume_above_measured_percent": -2.7}], "hybrid functionals": [{"method": "B3LYP", "program": "our DFT code", "values": {"volume": 21.87, "a": 4.206, "c": 7.417}, "minus_measured": {"volume": 0.41, "a": 0.042, "c": -0.01}, "volume_above_measured_percent": 1.9, "vCPU_hours": 0.35, "longest_run": "Our DFT code, B3LYP relaxation (6 atoms, 108 k-points, 5 steps): 59 s on 16 vCPUs (AMD EPYC)"}, {"method": "HSE06", "program": "our DFT code", "values": {"volume": 21.3, "a": 4.163, "c": 7.371}, "minus_measured": {"volume": -0.16, "a": -0.001, "c": -0.056}, "volume_above_measured_percent": -0.8, "vCPU_hours": 0.28, "longest_run": "Our DFT code, HSE06 relaxation (6 atoms, 108 k-points, 4 steps): 42 s on 16 vCPUs (AMD EPYC)"}, {"method": "HSE06+D3", "program": "our DFT code", "values": {"volume": 19.93, "a": 4.087, "c": 7.158}, "minus_measured": {"volume": -1.53, "a": -0.077, "c": -0.269}, "volume_above_measured_percent": -7.1, "vCPU_hours": 0.32, "longest_run": "Our DFT code, HSE06+D3 relaxation (6 atoms, 108 k-points, 5 steps): 53 s on 16 vCPUs (AMD EPYC)"}, {"method": "HSEsol", "program": "our DFT code", "values": {"volume": 20.89, "a": 4.137, "c": 7.323}, "minus_measured": {"volume": -0.57, "a": -0.027, "c": -0.104}, "volume_above_measured_percent": -2.7, "vCPU_hours": 0.28, "longest_run": "Our DFT code, HSEsol relaxation (6 atoms, 108 k-points, 4 steps): 44 s on 16 vCPUs (AMD EPYC)"}, {"method": "PBE0", "program": "our DFT code", "values": {"volume": 21.23, "a": 4.158, "c": 7.369}, "minus_measured": {"volume": -0.23, "a": -0.006, "c": -0.058}, "volume_above_measured_percent": -1.1, "vCPU_hours": 0.3, "longest_run": "Our DFT code, PBE0 relaxation (6 atoms, 108 k-points, 4 steps): 48 s on 16 vCPUs (AMD EPYC)"}, {"method": "r²SCAN0", "program": "our DFT code", "values": {"volume": 20.88, "a": 4.129, "c": 7.346}, "minus_measured": {"volume": -0.58, "a": -0.035, "c": -0.081}, "volume_above_measured_percent": -2.7, "vCPU_hours": 0.72, "longest_run": "Our DFT code, r²SCAN0 single point with band energies (6 atoms, 128 k-points, bands at 5 k-points): 26 s on 16 vCPUs (AMD EPYC)"}, {"method": "r²SCANh", "program": "our DFT code", "values": {"volume": 21.07, "a": 4.153, "c": 7.33}, "minus_measured": {"volume": -0.39, "a": -0.011, "c": -0.097}, "volume_above_measured_percent": -1.8, "vCPU_hours": 0.24, "longest_run": "Our DFT code, r²SCANh relaxation (6 atoms, 108 k-points, 4 steps): 35 s on 16 vCPUs (AMD EPYC)"}]}}